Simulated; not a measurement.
{"formula": "MnSi", "space_group": "P2_13", "property": "magnetic order and moments", "units": {"net spin moment": "μB per formula unit", "spin moment of Mn": "μB"}, "notes": ["A real order can be non-collinear, or repeat over a longer distance than any of the few arrangements that are calculated.", "A measured moment includes the orbital part, which a calculation without spin–orbit coupling leaves out.", "An ordered moment that is measured by neutrons includes the orbital part, and in an antiferromagnet is lowered by zero-point fluctuations of the spins, while a calculated one is the spin within a sphere.", "An atom's calculated moment is the spin within a sphere whose radius is about 0.4 of its shortest bond. That isn't what is measured: in an ionic crystal it leaves out part of the ion's spin, a tenth in one test. So no difference from a measured moment is worked out.", "The measured volume is a single paper's, mostly at room temperature, and other papers' can differ from it by 1 or 2%.", "A ground state's magnetic order is among collinear orders.", "A ground state's net spin moment is of the spins alone.", "A ground state's spin moment of Mn is of the spin within an atomic sphere.", "A hybrid's magnetic order is among a few collinear orders from r²SCAN's search.", "The starting structure is a measured one from the Crystallography Open Database, with 8 atoms in the primitive cell.", "Each ground state has the lowest of a few collinear magnetic orders, which needn't be the real crystal's.", "A method without structure_from relaxed the crystal itself. Its time sums all of its runs on this crystal, with any search of magnetic orders. A method with structure_from starts from that ground state, whose runs its time leaves out, and so does one with relaxed_again_from, which then relaxes the crystal by its own method. Runs on elements and free atoms, which many crystals share, are mostly left out too. Machines differ, so like runs' times can differ severalfold. K-points are counted before symmetry."], "measured": [{"quantity": "magnetic order", "value": "ferromagnetic", "conditions": "twisted into a 180 Å helix along [111], at low temperature", "source": "quoted by Miyake et al., arXiv:0901.4435, 2009"}, {"quantity": "net moment", "value": 0.4, "conditions": "at 5 K, from the saturated magnetisation, on a single crystal", "source": "Stishov et al., arXiv:cond-mat/0702460, 2007"}, {"quantity": "ordered moment of Mn", "value": 0.4, "conditions": "roughly, in the limit of 0 K", "source": "quoted by Amato et al., arXiv:1405.0140, 2014"}], "calculated": {"the local density approximation": [{"method": "LDA", "program": "our DFT code", "values": {"magnetic order": "ferromagnetic", "net spin moment": 0.68, "spin moment of Mn": 0.66}, "minus_measured": {"net spin moment": 0.28}, "volume_above_measured_percent": -8.2, "vCPU_hours": 2.9, "longest_run": "Our DFT code, LDA single point (16 atoms, 216 k-points, spin-polarised, light settings): 91 s on 16 vCPUs (AMD EPYC)"}], "GGAs": [{"method": "AM05", "program": "VASP 6.6.1", "values": {"magnetic order": "ferromagnetic", "net spin moment": 0.86, "spin moment of Mn": 0.85}, "minus_measured": {"net spin moment": 0.46}, "volume_above_measured_percent": -6.1}, {"method": "BLYP", "program": "our DFT code", "values": {"magnetic order": "ferromagnetic", "net spin moment": 0.99, "spin moment of Mn": 1.01}, "minus_measured": {"net spin moment": 0.59}, "volume_above_measured_percent": 2.1, "vCPU_hours": 3.1, "longest_run": "Our DFT code, BLYP single point (16 atoms, 216 k-points, spin-polarised, light settings): 2.0 min on 16 vCPUs (AMD EPYC)"}, {"method": "PBE", "program": "VASP 6.6.1", "values": {"magnetic order": "ferromagnetic", "net spin moment": 0.98, "spin moment of Mn": 0.99}, "minus_measured": {"net spin moment": 0.58}, "volume_above_measured_percent": -2.4}, {"method": "PBE", "program": "our DFT code", "values": {"magnetic order": "ferromagnetic", "net spin moment": 0.98, "spin moment of Mn": 0.99}, "minus_measured": {"net spin moment": 0.58}, "volume_above_measured_percent": -2.5, "vCPU_hours": 4.6, "longest_run": "Our DFT code, PBE single point (16 atoms, 216 k-points, spin-polarised, light settings): 4.4 min on 16 vCPUs (Intel Xeon)"}, {"method": "PBEsol", "program": "our DFT code", "values": {"magnetic order": "ferromagnetic", "net spin moment": 0.91, "spin moment of Mn": 0.91}, "minus_measured": {"net spin moment": 0.51}, "volume_above_measured_percent": -5.5, "vCPU_hours": 2.6, "longest_run": "Our DFT code, PBEsol single point (16 atoms, 216 k-points, spin-polarised, light settings): 3.9 min on 16 vCPUs (Intel Xeon)"}, {"method": "PBEsol", "program": "VASP 6.6.1", "values": {"magnetic order": "ferromagnetic", "net spin moment": 0.91, "spin moment of Mn": 0.91}, "minus_measured": {"net spin moment": 0.51}, "volume_above_measured_percent": -5.3}, {"method": "revPBE", "program": "our DFT code", "values": {"magnetic order": "ferromagnetic", "net spin moment": 0.99, "spin moment of Mn": 1.01}, "minus_measured": {"net spin moment": 0.59}, "volume_above_measured_percent": -1.2, "vCPU_hours": 3.7, "longest_run": "Our DFT code, revPBE single point (16 atoms, 216 k-points, spin-polarised, light settings): 3.0 min on 16 vCPUs (AMD EPYC)"}, {"method": "RPBE", "program": "our DFT code", "values": {"magnetic order": "ferromagnetic", "net spin moment": 1.0, "spin moment of Mn": 1.02}, "minus_measured": {"net spin moment": 0.6}, "volume_above_measured_percent": -0.7, "vCPU_hours": 2.5, "longest_run": "Our DFT code, RPBE single point (8 atoms, 432 k-points, spin-polarised, light settings): 55 s on 4 vCPUs (Intel Xeon)"}], "GGAs with dispersion forces": [{"method": "BEEF-vdW", "program": "VASP 6.6.1", "values": {"magnetic order": "ferromagnetic", "net spin moment": 1.0, "spin moment of Mn": 1.03}, "minus_measured": {"net spin moment": 0.6}, "volume_above_measured_percent": -2.4}, {"method": "optB86b-vdW", "program": "VASP 6.6.1", "values": {"magnetic order": "ferromagnetic", "net spin moment": 0.96, "spin moment of Mn": 0.96}, "minus_measured": {"net spin moment": 0.56}, "volume_above_measured_percent": -3.5}, {"method": "optB88-vdW", "program": "VASP 6.6.1", "values": {"magnetic order": "ferromagnetic", "net spin moment": 0.97, "spin moment of Mn": 0.98}, "minus_measured": {"net spin moment": 0.57}, "volume_above_measured_percent": -1.8}, {"method": "PBE+D3", "program": "our DFT code", "values": {"magnetic order": "ferromagnetic", "net spin moment": 0.95, "spin moment of Mn": 0.95}, "minus_measured": {"net spin moment": 0.55}, "volume_above_measured_percent": -5.4, "vCPU_hours": 3.3, "longest_run": "Our DFT code, PBE+D3 relaxation (16 atoms, 216 k-points, spin-polarised, 5 steps): 1.9 min on 16 vCPUs (Intel Xeon)"}, {"method": "rev-vdW-DF2", "program": "VASP 6.6.1", "values": {"magnetic order": "ferromagnetic", "net spin moment": 0.95, "spin moment of Mn": 0.95}, "minus_measured": {"net spin moment": 0.55}, "volume_above_measured_percent": -3.4}, {"method": "revPBE+D3", "program": "our DFT code", "values": {"magnetic order": "ferromagnetic", "net spin moment": 0.95, "spin moment of Mn": 0.94}, "minus_measured": {"net spin moment": 0.55}, "volume_above_measured_percent": -6.9, "vCPU_hours": 3.3, "longest_run": "Our DFT code, revPBE+D3 relaxation (16 atoms, 216 k-points, spin-polarised, 5 steps): 2.0 min on 16 vCPUs (Intel Xeon)"}, {"method": "rVV10", "program": "VASP 6.6.1", "values": {"magnetic order": "ferromagnetic", "net spin moment": 0.96, "spin moment of Mn": 0.97}, "minus_measured": {"net spin moment": 0.56}, "volume_above_measured_percent": -1.5}, {"method": "vdW-DF-cx", "program": "VASP 6.6.1", "values": {"magnetic order": "ferromagnetic", "net spin moment": 0.94, "spin moment of Mn": 0.94}, "minus_measured": {"net spin moment": 0.54}, "volume_above_measured_percent": -4.4}, {"method": "vdW-DF2", "program": "VASP 6.6.1", "values": {"magnetic order": "ferromagnetic", "net spin moment": 0.99, "spin moment of Mn": 1.01}, "minus_measured": {"net spin moment": 0.59}, "volume_above_measured_percent": 3.2}, {"method": "vdW-DF3-opt2", "program": "VASP 6.6.1", "values": {"magnetic order": "ferromagnetic", "net spin moment": 0.94, "spin moment of Mn": 0.94}, "minus_measured": {"net spin moment": 0.54}, "volume_above_measured_percent": -3.7}], "meta-GGAs": [{"method": "LAK", "program": "VASP 6.6.1", "values": {"magnetic order": "ferromagnetic", "net spin moment": 2.18, "spin moment of Mn": 2.46}, "minus_measured": {"net spin moment": 1.78}, "volume_above_measured_percent": 3.6}, {"method": "MS2", "program": "VASP 6.6.1", "notes": ["In our tests on magnetic metals, MS2's runs in VASP on one structure settled in states up to 0.17 eV per atom apart."], "values": {"magnetic order": "ferromagnetic", "net spin moment": 1.0, "spin moment of Mn": 1.02}, "minus_measured": {"net spin moment": 0.6}, "volume_above_measured_percent": -4.1}, {"method": "OFR2", "program": "VASP 6.6.1", "values": {"magnetic order": "ferromagnetic", "net spin moment": 1.0, "spin moment of Mn": 1.02}, "minus_measured": {"net spin moment": 0.6}, "volume_above_measured_percent": -4.8}, {"method": "revTPSS", "program": "VASP 6.6.1", "values": {"magnetic order": "ferromagnetic", "net spin moment": 1.0, "spin moment of Mn": 1.0}, "minus_measured": {"net spin moment": 0.6}, "volume_above_measured_percent": -5.2}, {"method": "r²SCAN", "program": "our DFT code", "notes": ["In our tests r²SCAN made most magnetic metals' net moments too large, a few by over half. A weak moment can be several times too large, and even a large one may not be real."], "values": {"magnetic order": "ferromagnetic", "net spin moment": 2.02, "spin moment of Mn": 2.19}, "minus_measured": {"net spin moment": 1.62}, "volume_above_measured_percent": 0.0, "vCPU_hours": 5.0, "longest_run": "Our DFT code, r²SCAN relaxation (16 atoms, 200 k-points, spin-polarised, 5 steps): 3.9 min on 16 vCPUs (Intel Xeon)"}, {"method": "r²SCAN", "program": "VASP 6.6.1", "notes": ["In our tests r²SCAN made most magnetic metals' net moments too large, a few by over half. A weak moment can be several times too large, and even a large one may not be real."], "values": {"magnetic order": "ferromagnetic", "net spin moment": 2.03, "spin moment of Mn": 2.19}, "minus_measured": {"net spin moment": 1.63}, "volume_above_measured_percent": 0.1}, {"method": "r²SCAN+D3", "program": "our DFT code", "notes": ["In our tests, without D3, r²SCAN made most magnetic metals' net moments too large, a few by over half. A weak moment can be several times too large, and even a large one may not be real."], "values": {"magnetic order": "ferromagnetic", "net spin moment": 2.01, "spin moment of Mn": 2.16}, "minus_measured": {"net spin moment": 1.61}, "volume_above_measured_percent": -1.4, "vCPU_hours": 4.8, "longest_run": "Our DFT code, r²SCAN+D3 relaxation (16 atoms, 196 k-points, spin-polarised, 8 steps): 2.7 min on 16 vCPUs (AMD EPYC)"}, {"method": "r²SCAN+D4", "program": "our DFT code", "notes": ["In our tests, without D4, r²SCAN made most magnetic metals' net moments too large, a few by over half. A weak moment can be several times too large, and even a large one may not be real."], "values": {"magnetic order": "ferromagnetic", "net spin moment": 2.02, "spin moment of Mn": 2.17}, "minus_measured": {"net spin moment": 1.62}, "volume_above_measured_percent": -1.0, "vCPU_hours": 6.1, "longest_run": "Our DFT code, r²SCAN+D4 relaxation (16 atoms, 196 k-points, spin-polarised, 10 steps): 7.2 min on 16 vCPUs (AMD EPYC)"}, {"method": "r²SCAN+rVV10", "program": "our DFT code", "notes": ["In our tests, without rVV10, r²SCAN made most magnetic metals' net moments too large, a few by over half. A weak moment can be several times too large, and even a large one may not be real."], "values": {"magnetic order": "ferromagnetic", "net spin moment": 2.02, "spin moment of Mn": 2.18}, "minus_measured": {"net spin moment": 1.62}, "volume_above_measured_percent": -0.6, "vCPU_hours": 4.0, "longest_run": "Our DFT code, r²SCAN+rVV10 relaxation (16 atoms, 200 k-points, spin-polarised, 6 steps): 3.0 min on 16 vCPUs (AMD EPYC)"}, {"method": "SCAN", "program": "VASP 6.6.1", "values": {"magnetic order": "ferromagnetic", "net spin moment": 2.0, "spin moment of Mn": 2.16}, "minus_measured": {"net spin moment": 1.6}, "volume_above_measured_percent": -0.7}], "functionals with a Hubbard U": [{"method": "PBEsol with its own U and V", "program": "our DFT code", "structure_from": "r²SCAN", "calculation": "linear response for U and V", "magnetic_order_of_its_ground_state": "ferromagnetic", "qualified_as": {"spin moment of Mn": "with U alone"}, "values": {"spin moment of Mn": 3.18}, "vCPU_hours": 0.6, "longest_run": "Our DFT code, PBEsol+U self-consistent Hubbard parameters by DFPT with ground states and bands (8 atoms, 6×6×6 k-mesh, 2×2×2 q-mesh, spin-polarised): 2.2 min on 16 vCPUs (AMD EPYC)"}, {"method": "r²SCAN with its own U and V", "program": "our DFT code", "structure_from": "r²SCAN", "calculation": "linear response for U and V in r²SCAN", "magnetic_order_of_its_ground_state": "ferromagnetic", "qualified_as": {"spin moment of Mn": "with U alone"}, "values": {"spin moment of Mn": 3.42}, "vCPU_hours": 11, "longest_run": "Our DFT code, r²SCAN+U self-consistent Hubbard parameters by finite-difference linear response in the cell and a supercell, with ground states and bands (64 atoms, 3×3×3 k-mesh, spin-polarised): 11 min on 60 vCPUs (AMD EPYC)"}], "hybrid functionals": [{"method": "B3LYP", "program": "our DFT code", "qualified_as": {"magnetic order": "undecided", "net spin moment": "in its own antiferromagnetic order"}, "notes": ["In a magnetic alloy or element, B3LYP has several states of the d orbitals, and one of lower symmetry may lie below this one. In our tests in HSE06 one did in four of eight such metals, by 0.04 to 0.21 eV per atom. Opposed spins can themselves lower the symmetry and reach such a state, so the difference between the two orders may be off by as much."], "values": {"magnetic order": "antiferromagnetic", "net spin moment": 0.0, "spin moment of Mn": 3.16}, "minus_measured": {"net spin moment": -0.4}, "volume_above_measured_percent": 12.9, "vCPU_hours": 43, "longest_run": "Our DFT code, B3LYP relaxation (16 atoms, 64 k-points, spin-polarised, 7 steps): 1.8 h on 16 vCPUs (AMD EPYC)"}, {"method": "HSE06", "program": "our DFT code", "qualified_as": {"net spin moment": "in its own antiferromagnetic order"}, "notes": ["In a magnetic alloy or element, HSE06 has several states of the d orbitals, and one of lower symmetry may lie below this one. In our tests in HSE06 one did in four of eight such metals, by 0.04 to 0.21 eV per atom. Opposed spins can themselves lower the symmetry and reach such a state, so the difference between the two orders may be off by as much."], "values": {"magnetic order": "antiferromagnetic", "net spin moment": 0.0, "spin moment of Mn": 3.44}, "minus_measured": {"net spin moment": -0.4}, "volume_above_measured_percent": 12.8, "vCPU_hours": 16, "longest_run": "Our DFT code, HSE06 relaxation (16 atoms, 64 k-points, spin-polarised, 8 steps): 29 min on 16 vCPUs (AMD EPYC)"}, {"method": "HSE06+D3", "program": "our DFT code", "qualified_as": {"magnetic order": "undecided", "net spin moment": "in its own antiferromagnetic order"}, "notes": ["In a magnetic alloy or element, HSE06+D3 has several states of the d orbitals, and one of lower symmetry may lie below this one. In our tests in HSE06 one did in four of eight such metals, by 0.04 to 0.21 eV per atom. Opposed spins can themselves lower the symmetry and reach such a state, so the difference between the two orders may be off by as much."], "values": {"magnetic order": "antiferromagnetic", "net spin moment": 0.0, "spin moment of Mn": 3.12}, "minus_measured": {"net spin moment": -0.4}, "volume_above_measured_percent": 4.5, "vCPU_hours": 16, "longest_run": "Our DFT code, HSE06+D3 relaxation (16 atoms, 64 k-points, spin-polarised, 6 steps): 26 min on 16 vCPUs (AMD EPYC)"}, {"method": "HSEsol", "program": "our DFT code", "qualified_as": {"magnetic order": "undecided", "net spin moment": "in its own antiferromagnetic order"}, "notes": ["In a magnetic alloy or element, HSEsol has several states of the d orbitals, and one of lower symmetry may lie below this one. In our tests in HSE06 one did in four of eight such metals, by 0.04 to 0.21 eV per atom. Opposed spins can themselves lower the symmetry and reach such a state, so the difference between the two orders may be off by as much."], "values": {"magnetic order": "antiferromagnetic", "net spin moment": 0.0, "spin moment of Mn": 3.14}, "minus_measured": {"net spin moment": -0.4}, "volume_above_measured_percent": 6.3, "vCPU_hours": 15, "longest_run": "Our DFT code, HSEsol relaxation (16 atoms, 64 k-points, spin-polarised, 6 steps): 16 min on 16 vCPUs (AMD EPYC)"}, {"method": "PBE0", "program": "our DFT code", "notes": ["In a magnetic alloy or element, PBE0 has several states of the d orbitals, and one of lower symmetry may lie below this one. In our tests in HSE06 one did in four of eight such metals, by 0.04 to 0.21 eV per atom. Opposed spins can themselves lower the symmetry and reach such a state, so the difference between the two orders may be off by as much."], "values": {"magnetic order": "ferrimagnetic", "net spin moment": 0.02, "spin moment of Mn": 3.38}, "minus_measured": {"net spin moment": -0.38}, "volume_above_measured_percent": 11.2, "vCPU_hours": 31, "longest_run": "Our DFT code, PBE0 relaxation (16 atoms, 64 k-points, spin-polarised, 11 steps): 51 min on 16 vCPUs (AMD EPYC)"}, {"method": "r²SCAN0", "program": "our DFT code", "notes": ["In a magnetic alloy or element, r²SCAN0 has several states of the d orbitals, and one of lower symmetry may lie below this one. In our tests in HSE06 one did in four of eight such metals, by 0.04 to 0.21 eV per atom. Opposed spins can themselves lower the symmetry and reach such a state, so the difference between the two orders may be off by as much."], "values": {"magnetic order": "ferrimagnetic", "net spin moment": 0.02, "spin moment of Mn": 3.79}, "minus_measured": {"net spin moment": -0.38}, "volume_above_measured_percent": 17.3, "vCPU_hours": 29, "longest_run": "Our DFT code, r²SCAN0 relaxation (16 atoms, 64 k-points, spin-polarised, 10 steps): 41 min on 16 vCPUs (AMD EPYC)"}, {"method": "r²SCANh", "program": "our DFT code", "qualified_as": {"magnetic order": "undecided"}, "notes": ["In a magnetic alloy or element, r²SCANh has several states of the d orbitals, and one of lower symmetry may lie below this one. In our tests in HSE06 one did in four of eight such metals, by 0.04 to 0.21 eV per atom. Opposed spins can themselves lower the symmetry and reach such a state, so the difference between the two orders may be off by as much."], "values": {"magnetic order": "ferromagnetic", "net spin moment": 2.29, "spin moment of Mn": 2.6}, "minus_measured": {"net spin moment": 1.89}, "volume_above_measured_percent": 2.1, "vCPU_hours": 17, "longest_run": "Our DFT code, r²SCANh relaxation (16 atoms, 64 k-points, spin-polarised, 5 steps): 26 min on 16 vCPUs (AMD EPYC)"}]}, "without_a_value": [{"methods": ["r²SCAN in ABINIT"], "why": "It gave no result. The electrons did not reach self-consistency."}, {"methods": ["PBE+U in our DFT code"], "why": "Our set-up doesn't run it: PBE+U's Hubbard U and elements' energies were fitted to oxides, and don't hold in an alloy."}, {"methods": ["r²SCAN-L in VASP"], "why": "Our set-up doesn't run it."}]}